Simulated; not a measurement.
{"formula": "Cu3SbSe4", "space_group": "I-42m", "property": "formation and cohesive energy", "units": {"formation energy": "eV per atom", "cohesive energy": "eV per atom"}, "notes": ["A measured enthalpy of formation is usually for about 298 K, and from the elements in their standard states. It includes zero-point motion and the heat that the compound and its elements take up from 0 K, which a calculated formation energy leaves out.", "The measured volume is a single paper's, mostly at room temperature, and other papers' can differ from it by 1 or 2%.", "The starting structure is a measured one from the Crystallography Open Database, with 8 atoms in the primitive cell.", "A method without structure_from relaxed the crystal itself. Its time sums all of its runs on this crystal, with any search of magnetic orders. A method with structure_from starts from that ground state, whose runs its time leaves out, and so does one with relaxed_again_from, which then relaxes the crystal by its own method. Runs on elements and free atoms, which many crystals share, are mostly left out too. Machines differ, so like runs' times can differ severalfold. K-points are counted before symmetry."], "measured": [{"quantity": "enthalpy of formation", "value": -0.231, "conditions": "at 298 K, by electromotive force measurements, taken here to be of the form with space group I-42m", "source": "quoted by Babanly et al., Condensed Matter and Interphases, 2024"}, {"quantity": "cohesive energy", "value": 3.11, "conditions": "as an enthalpy, which we made from the first enthalpy of formation above and the elements' measured enthalpies of atomisation at 298 K", "source": "for the elements, Cox et al., CODATA Key Values for Thermodynamics, 1989; Li, A Compendium of Geochemistry, 2000, Table I-2, mostly from the NBS tables of 1982; Grønvold et al., The Actinide Chalcogenides, 1984, as quoted by Chandrasekharaiah and Margrave, J. Phys. Chem. Ref. Data 23, 499, 1994", "remark": "Vibrations, and the free atoms' spin–orbit coupling, usually put such a value below the cohesive energy that is calculated without them, most of all with light or with heavy elements."}], "calculated": {"the local density approximation": [{"method": "LDA", "program": "our DFT code", "notes": ["Its PAW files were made for PBE, and in tests two programs' LDA formation energies typically differed by 0.01 eV per atom, and by 0.02 in oxides."], "values": {"formation energy": -0.148}, "minus_measured": {"formation energy": 0.083}, "volume_above_measured_percent": -5.2, "vCPU_hours": 0.35, "longest_run": "Our DFT code, LDA relaxation (8 atoms, 245 k-points, 5 steps): 68 s on 4 vCPUs (Intel Xeon)"}], "GGAs": [{"method": "AM05", "program": "VASP 6.6.1", "values": {"formation energy": -0.154}, "minus_measured": {"formation energy": 0.077}, "volume_above_measured_percent": -1.3}, {"method": "BLYP", "program": "our DFT code", "values": {"formation energy": -0.219}, "minus_measured": {"formation energy": 0.012}, "volume_above_measured_percent": 11.0, "vCPU_hours": 0.29, "longest_run": "Our DFT code, BLYP relaxation (8 atoms, 200 k-points, 7 steps): 1.8 min on 4 vCPUs (Intel Xeon)"}, {"method": "PBE", "program": "VASP 6.6.1", "values": {"formation energy": -0.181}, "minus_measured": {"formation energy": 0.05}, "volume_above_measured_percent": 3.7}, {"method": "PBE", "program": "our DFT code", "values": {"formation energy": -0.181}, "minus_measured": {"formation energy": 0.05}, "volume_above_measured_percent": 3.5, "vCPU_hours": 0.27, "longest_run": "Our DFT code, PBE relaxation (8 atoms, 200 k-points, 5 steps): 62 s on 4 vCPUs (Intel Xeon)"}, {"method": "PBEsol", "program": "our DFT code", "values": {"formation energy": -0.154}, "minus_measured": {"formation energy": 0.077}, "volume_above_measured_percent": -2.0, "vCPU_hours": 0.26, "longest_run": "Our DFT code, PBEsol relaxation (8 atoms, 200 k-points, 5 steps): 61 s on 4 vCPUs (Intel Xeon)"}, {"method": "PBEsol", "program": "VASP 6.6.1", "values": {"formation energy": -0.154}, "minus_measured": {"formation energy": 0.077}, "volume_above_measured_percent": -1.9}, {"method": "revPBE", "program": "our DFT code", "values": {"formation energy": -0.152}, "minus_measured": {"formation energy": 0.079}, "volume_above_measured_percent": 6.4, "vCPU_hours": 0.28, "longest_run": "Our DFT code, revPBE relaxation (8 atoms, 200 k-points, 5 steps): 68 s on 4 vCPUs (Intel Xeon)"}, {"method": "RPBE", "program": "our DFT code", "values": {"formation energy": -0.148}, "minus_measured": {"formation energy": 0.083}, "volume_above_measured_percent": 7.6, "vCPU_hours": 0.29, "longest_run": "Our DFT code, RPBE relaxation (8 atoms, 200 k-points, 5 steps): 70 s on 4 vCPUs (Intel Xeon)"}], "GGAs with dispersion forces": [{"method": "BEEF-vdW", "program": "VASP 6.6.1", "values": {"formation energy": -0.176}, "minus_measured": {"formation energy": 0.055}, "volume_above_measured_percent": 6.7}, {"method": "optB86b-vdW", "program": "VASP 6.6.1", "values": {"formation energy": -0.145}, "minus_measured": {"formation energy": 0.086}, "volume_above_measured_percent": 1.4}, {"method": "optB88-vdW", "program": "VASP 6.6.1", "values": {"formation energy": -0.174}, "minus_measured": {"formation energy": 0.057}, "volume_above_measured_percent": 3.6}, {"method": "PBE+D3", "program": "our DFT code", "values": {"formation energy": -0.111}, "minus_measured": {"formation energy": 0.12}, "volume_above_measured_percent": -1.1, "vCPU_hours": 0.28, "longest_run": "Our DFT code, PBE+D3 relaxation (8 atoms, 200 k-points, 6 steps): 73 s on 4 vCPUs (Intel Xeon)"}, {"method": "rev-vdW-DF2", "program": "VASP 6.6.1", "values": {"formation energy": -0.156}, "minus_measured": {"formation energy": 0.075}, "volume_above_measured_percent": 1.9}, {"method": "revPBE+D3", "program": "our DFT code", "values": {"formation energy": -0.048}, "minus_measured": {"formation energy": 0.183}, "volume_above_measured_percent": -3.0, "vCPU_hours": 0.35, "longest_run": "Our DFT code, revPBE+D3 relaxation (8 atoms, 200 k-points, 5 steps): 67 s on 4 vCPUs (Intel Xeon)"}, {"method": "rVV10", "program": "VASP 6.6.1", "values": {"formation energy": -0.151}, "minus_measured": {"formation energy": 0.08}, "volume_above_measured_percent": 5.9}, {"method": "vdW-DF-cx", "program": "VASP 6.6.1", "values": {"formation energy": -0.127}, "minus_measured": {"formation energy": 0.104}, "volume_above_measured_percent": -0.3}, {"method": "vdW-DF2", "program": "VASP 6.6.1", "values": {"formation energy": -0.216}, "minus_measured": {"formation energy": 0.015}, "volume_above_measured_percent": 15.0}, {"method": "vdW-DF3-opt2", "program": "VASP 6.6.1", "values": {"formation energy": -0.153}, "minus_measured": {"formation energy": 0.078}, "volume_above_measured_percent": 1.3}], "meta-GGAs": [{"method": "LAK", "program": "VASP 6.6.1", "values": {"formation energy": -0.273}, "minus_measured": {"formation energy": -0.042}, "volume_above_measured_percent": 6.5}, {"method": "MS2", "program": "VASP 6.6.1", "values": {"formation energy": -0.109}, "minus_measured": {"formation energy": 0.122}, "volume_above_measured_percent": -1.0}, {"method": "OFR2", "program": "VASP 6.6.1", "notes": ["In our tests this functional took one or more elements, which it isn't run on, to energies that seem too low by over 0.1 eV per atom. A compound could do the same."], "values": {"formation energy": -0.193}, "minus_measured": {"formation energy": 0.038}, "volume_above_measured_percent": -1.9}, {"method": "r²SCAN", "program": "our DFT code", "values": {"formation energy": -0.233, "cohesive energy": 3.28}, "minus_measured": {"formation energy": -0.002, "cohesive energy": 0.17}, "volume_above_measured_percent": 0.2, "vCPU_hours": 0.46, "longest_run": "Our DFT code, r²SCAN single point (8 atoms, 200 k-points, spin-polarised, light settings): 88 s on 4 vCPUs (AMD EPYC)"}, {"method": "r²SCAN", "program": "VASP 6.6.1", "values": {"formation energy": -0.237, "cohesive energy": 3.28}, "minus_measured": {"formation energy": -0.006, "cohesive energy": 0.17}, "volume_above_measured_percent": 0.0}, {"method": "r²SCAN", "program": "ABINIT 10.8.3", "values": {"formation energy": -0.233}, "minus_measured": {"formation energy": -0.002}, "volume_above_measured_percent": 0.3}, {"method": "r²SCAN+D3", "program": "our DFT code", "values": {"formation energy": -0.205}, "minus_measured": {"formation energy": 0.026}, "volume_above_measured_percent": -1.7, "vCPU_hours": 0.54, "longest_run": "Our DFT code, r²SCAN+D3 relaxation (8 atoms, 200 k-points, 5 steps): 98 s on 4 vCPUs (Intel Xeon)"}, {"method": "r²SCAN+D4", "program": "our DFT code", "values": {"formation energy": -0.218}, "minus_measured": {"formation energy": 0.013}, "volume_above_measured_percent": -1.1, "vCPU_hours": 0.6, "longest_run": "Our DFT code, r²SCAN+D4 single point (8 atoms, 200 k-points, spin-polarised, light settings): 86 s on 4 vCPUs (Intel Xeon)"}, {"method": "r²SCAN+rVV10", "program": "our DFT code", "values": {"formation energy": -0.216, "cohesive energy": 3.47}, "minus_measured": {"formation energy": 0.015, "cohesive energy": 0.36}, "volume_above_measured_percent": -1.3, "vCPU_hours": 0.97, "longest_run": "Our DFT code, r²SCAN+rVV10 single point (8 atoms, 200 k-points, spin-polarised, light settings): 95 s on 4 vCPUs (Intel Xeon)"}, {"method": "r²SCAN-L", "program": "VASP 6.6.1", "notes": ["In our tests this functional took one or more elements, which it isn't run on, to energies that seem too low by over 0.1 eV per atom. A compound could do the same."], "values": {"formation energy": -0.203}, "minus_measured": {"formation energy": 0.028}, "volume_above_measured_percent": 2.0}, {"method": "SCAN", "program": "VASP 6.6.1", "values": {"formation energy": -0.195}, "minus_measured": {"formation energy": 0.036}, "volume_above_measured_percent": -0.4}, {"method": "r²SCAN+rVV10, corrected for spin–orbit coupling", "program": "our DFT code", "structure_from": "r²SCAN+rVV10", "spin_orbit_shift_from": {"formation energy": "r²SCAN+rVV10+SOC in our DFT code"}, "values": {"formation energy": -0.214}, "minus_measured": {"formation energy": 0.017}, "vCPU_hours": 0.33, "longest_run": "Our DFT code, r²SCAN+rVV10+SOC single point with density of states (8 atoms, 5×5×5 k-mesh, 10×10×10 k-mesh for the density of states): 52 s on 16 vCPUs (AMD EPYC)"}, {"method": "r²SCAN, corrected for spin–orbit coupling", "program": "our DFT code", "structure_from": "r²SCAN", "spin_orbit_shift_from": {"formation energy": "r²SCAN+SOC in our DFT code"}, "values": {"formation energy": -0.231}, "minus_measured": {"formation energy": 0.0}, "vCPU_hours": 0.34, "longest_run": "Our DFT code, r²SCAN+SOC single point with band energies (8 atoms, 5×5×5 k-mesh, bands at 11 k-points): 86 s on 4 vCPUs (AMD EPYC)"}], "hybrid functionals": [{"method": "HSE06", "program": "our DFT code", "values": {"formation energy": -0.284}, "minus_measured": {"formation energy": -0.053}, "volume_above_measured_percent": 1.6, "vCPU_hours": 3.3, "longest_run": "Our DFT code, HSE06 relaxation (8 atoms, 75 k-points, 5 steps): 2.6 min on 16 vCPUs (AMD EPYC)"}, {"method": "HSE06+D3", "program": "our DFT code", "values": {"formation energy": -0.219}, "minus_measured": {"formation energy": 0.012}, "volume_above_measured_percent": -3.7, "vCPU_hours": 6.7, "longest_run": "Our DFT code, HSE06+D3 single point (8 atoms, 75 k-points, spin-polarised): 5.5 min on 16 vCPUs (Intel Xeon)"}, {"method": "HSEsol", "program": "our DFT code", "values": {"formation energy": -0.281}, "minus_measured": {"formation energy": -0.05}, "volume_above_measured_percent": -2.5, "vCPU_hours": 5.5, "longest_run": "Our DFT code, HSEsol relaxation (8 atoms, 75 k-points, 5 steps): 7.0 min on 16 vCPUs (Intel Xeon)"}, {"method": "PBE0", "program": "our DFT code", "values": {"formation energy": -0.29}, "minus_measured": {"formation energy": -0.059}, "volume_above_measured_percent": 1.3, "vCPU_hours": 4.9, "longest_run": "Our DFT code, PBE0 single point (8 atoms, 75 k-points, spin-polarised): 4.8 min on 16 vCPUs (Intel Xeon)"}, {"method": "r²SCAN0", "program": "our DFT code", "values": {"formation energy": -0.341}, "minus_measured": {"formation energy": -0.11}, "volume_above_measured_percent": -0.3, "vCPU_hours": 3.8, "longest_run": "Our DFT code, r²SCAN0 single point (8 atoms, 75 k-points, spin-polarised): 3.1 min on 16 vCPUs (Intel Xeon)"}, {"method": "r²SCANh", "program": "our DFT code", "values": {"formation energy": -0.271}, "minus_measured": {"formation energy": -0.04}, "volume_above_measured_percent": -0.3, "vCPU_hours": 5.0, "longest_run": "Our DFT code, r²SCANh single point (8 atoms, 75 k-points, spin-polarised): 7.0 min on 16 vCPUs (Intel Xeon)"}, {"method": "HSE06, corrected for spin–orbit coupling", "program": "our DFT code", "structure_from": "HSE06", "spin_orbit_shift_from": {"formation energy": "r²SCAN+SOC in our DFT code"}, "values": {"formation energy": -0.282}, "minus_measured": {"formation energy": -0.051}, "vCPU_hours": 8.0, "longest_run": "Our DFT code, HSE06+SOC single point with band energies (8 atoms, 75 k-points, bands at 2 k-points): 4.9 min on 32 vCPUs (Intel Xeon)"}]}, "without_a_value": [{"methods": ["B3LYP in our DFT code"], "why": "It ran, and gave no value of this that we count. Its report says: Elemental Sb couldn't be calculated in B3LYP, so there is no formation energy."}]}